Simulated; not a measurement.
{"formula": "Ti2Ga", "space_group": "P6_3/mmc", "property": "cell", "units": {"volume": "Å³ per atom", "a": "Å", "c": "Å"}, "notes": ["The measured volume is a single paper's, mostly at room temperature, and other papers' can differ from it by 1 or 2%.", "A calculated cell leaves out zero-point and thermal expansion, unless its method names them.", "The starting structure is a measured one from the Crystallography Open Database, with 6 atoms in the primitive cell.", "Each ground state has the lowest of a few collinear magnetic orders, which needn't be the real crystal's.", "A method without structure_from relaxed the crystal itself. Its time sums all of its runs on this crystal, with any search of magnetic orders. A method with structure_from starts from that ground state, whose runs its time leaves out, and so does one with relaxed_again_from, which then relaxes the crystal by its own method. Runs on elements and free atoms, which many crystals share, are mostly left out too. Machines differ, so like runs' times can differ severalfold. K-points are counted before symmetry."], "measured": [{"quantity": "volume", "value": 16.15, "conditions": "at an unlisted temperature", "source": "Poroshkovaya Metallurgiya, page 90, 1983; COD 1522382"}, {"quantity": "a", "value": 4.51, "conditions": "at an unlisted temperature", "source": "Poroshkovaya Metallurgiya, page 90, 1983; COD 1522382"}, {"quantity": "c", "value": 5.5, "conditions": "at an unlisted temperature", "source": "Poroshkovaya Metallurgiya, page 90, 1983; COD 1522382"}], "calculated": {"learned potentials": [{"method": "MACE-MPA-0 (a learned potential that was trained on PBE), at its own relaxed structure and not DFT's", "program": "UPET 0.3.1; MACE 0.3.16; ASE 3.30", "calculation": "a look by learned potentials", "values": {"volume": 16.25}, "minus_measured": {"volume": 0.1}, "vCPU_hours": 0.35, "longest_run": "The learned potentials MACE-MPA-0, PET-MAD, PET-OMat and PET-OMATPES, relaxation in each (2 atoms): 41 s on 4 vCPUs (AMD EPYC)", "time_is_shared_with": ["PET-OMATPES", "PET-OMat"]}, {"method": "PET-OMat (a learned potential that was trained on PBE), at its own relaxed structure and not DFT's", "program": "UPET 0.3.1; MACE 0.3.16; ASE 3.30", "calculation": "a look by learned potentials", "values": {"volume": 16.2}, "minus_measured": {"volume": 0.05}, "vCPU_hours": 0.35, "longest_run": "The learned potentials MACE-MPA-0, PET-MAD, PET-OMat and PET-OMATPES, relaxation in each (2 atoms): 41 s on 4 vCPUs (AMD EPYC)", "time_is_shared_with": ["PET-OMATPES", "MACE-MPA-0"]}, {"method": "PET-OMATPES (a learned potential that was trained on r²SCAN), at its own relaxed structure and not DFT's", "program": "UPET 0.3.1; MACE 0.3.16; ASE 3.30", "calculation": "a look by learned potentials", "values": {"volume": 15.97}, "minus_measured": {"volume": -0.18}, "vCPU_hours": 0.35, "longest_run": "The learned potentials MACE-MPA-0, PET-MAD, PET-OMat and PET-OMATPES, relaxation in each (2 atoms): 41 s on 4 vCPUs (AMD EPYC)", "time_is_shared_with": ["PET-OMat", "MACE-MPA-0"]}], "the local density approximation": [{"method": "LDA", "program": "our DFT code", "values": {"volume": 15.04, "a": 4.43, "c": 5.308}, "minus_measured": {"volume": -1.11, "a": -0.08, "c": -0.192}, "volume_above_measured_percent": -6.9, "magnetic_order": "none", "vCPU_hours": 0.1, "longest_run": "Our DFT code, LDA single point (12 atoms, 224 k-points, spin-polarised, light settings): 13 s on 4 vCPUs (AMD EPYC)"}], "GGAs": [{"method": "AM05", "program": "VASP 6.6.1", "values": {"volume": 15.56, "a": 4.474, "c": 5.385}, "minus_measured": {"volume": -0.59, "a": -0.036, "c": -0.115}, "volume_above_measured_percent": -3.6, "magnetic_order": "none"}, {"method": "BLYP", "program": "our DFT code", "values": {"volume": 16.75, "a": 4.583, "c": 5.524}, "minus_measured": {"volume": 0.6, "a": 0.073, "c": 0.024}, "volume_above_measured_percent": 3.7, "magnetic_order": "none", "vCPU_hours": 0.23, "longest_run": "Our DFT code, BLYP single point (12 atoms, 224 k-points, spin-polarised, light settings): 30 s on 4 vCPUs (Intel Xeon)"}, {"method": "PBE", "program": "VASP 6.6.1", "values": {"volume": 16.2, "a": 4.531, "c": 5.466}, "minus_measured": {"volume": 0.05, "a": 0.021, "c": -0.034}, "volume_above_measured_percent": 0.3, "magnetic_order": "none"}, {"method": "PBE", "program": "our DFT code", "values": {"volume": 16.2, "a": 4.53, "c": 5.47}, "minus_measured": {"volume": 0.05, "a": 0.02, "c": -0.03}, "volume_above_measured_percent": 0.3, "magnetic_order": "none", "vCPU_hours": 0.2, "longest_run": "Our DFT code, PBE single point (12 atoms, 256 k-points, spin-polarised, light settings): 20 s on 4 vCPUs (AMD EPYC)"}, {"method": "PBEsol", "program": "our DFT code", "values": {"volume": 15.57, "a": 4.475, "c": 5.387}, "minus_measured": {"volume": -0.58, "a": -0.035, "c": -0.113}, "volume_above_measured_percent": -3.6, "magnetic_order": "none", "vCPU_hours": 0.25, "longest_run": "Our DFT code, PBEsol single point (12 atoms, 224 k-points, spin-polarised, light settings): 39 s on 4 vCPUs (Intel Xeon)"}, {"method": "PBEsol", "program": "VASP 6.6.1", "values": {"volume": 15.56, "a": 4.475, "c": 5.384}, "minus_measured": {"volume": -0.59, "a": -0.035, "c": -0.116}, "volume_above_measured_percent": -3.6, "magnetic_order": "none"}, {"method": "revPBE", "program": "our DFT code", "values": {"volume": 16.53, "a": 4.558, "c": 5.514}, "minus_measured": {"volume": 0.38, "a": 0.048, "c": 0.014}, "volume_above_measured_percent": 2.4, "magnetic_order": "none", "vCPU_hours": 0.28, "longest_run": "Our DFT code, revPBE single point (12 atoms, 256 k-points, spin-polarised, light settings): 58 s on 4 vCPUs (AMD EPYC)"}, {"method": "RPBE", "program": "our DFT code", "values": {"volume": 16.66, "a": 4.568, "c": 5.531}, "minus_measured": {"volume": 0.51, "a": 0.058, "c": 0.031}, "volume_above_measured_percent": 3.2, "magnetic_order": "none", "vCPU_hours": 0.22, "longest_run": "Our DFT code, RPBE single point (12 atoms, 256 k-points, spin-polarised, light settings): 25 s on 4 vCPUs (AMD EPYC)"}], "GGAs with dispersion forces": [{"method": "BEEF-vdW", "program": "VASP 6.6.1", "values": {"volume": 16.22, "a": 4.534, "c": 5.467}, "minus_measured": {"volume": 0.07, "a": 0.024, "c": -0.033}, "volume_above_measured_percent": 0.5, "magnetic_order": "none"}, {"method": "optB86b-vdW", "program": "VASP 6.6.1", "values": {"volume": 15.81, "a": 4.499, "c": 5.41}, "minus_measured": {"volume": -0.34, "a": -0.011, "c": -0.09}, "volume_above_measured_percent": -2.1, "magnetic_order": "none"}, {"method": "optB88-vdW", "program": "VASP 6.6.1", "values": {"volume": 16.0, "a": 4.518, "c": 5.429}, "minus_measured": {"volume": -0.15, "a": 0.008, "c": -0.071}, "volume_above_measured_percent": -0.9, "magnetic_order": "none"}, {"method": "PBE+D3", "program": "our DFT code", "values": {"volume": 15.47, "a": 4.465, "c": 5.374}, "minus_measured": {"volume": -0.68, "a": -0.045, "c": -0.126}, "volume_above_measured_percent": -4.2, "magnetic_order": "none", "vCPU_hours": 0.33, "longest_run": "Our DFT code, PBE+D3 single point (12 atoms, 256 k-points, spin-polarised, light settings): 63 s on 4 vCPUs (AMD EPYC)"}, {"method": "rev-vdW-DF2", "program": "VASP 6.6.1", "values": {"volume": 15.85, "a": 4.504, "c": 5.414}, "minus_measured": {"volume": -0.3, "a": -0.006, "c": -0.086}, "volume_above_measured_percent": -1.8, "magnetic_order": "none"}, {"method": "revPBE+D3", "program": "our DFT code", "values": {"volume": 15.13, "a": 4.434, "c": 5.332}, "minus_measured": {"volume": -1.02, "a": -0.076, "c": -0.168}, "volume_above_measured_percent": -6.3, "magnetic_order": "none", "vCPU_hours": 0.2, "longest_run": "Our DFT code, revPBE+D3 single point with band energies (6 atoms, 648 k-points, bands at 209 k-points): 22 s on 4 vCPUs (AMD EPYC)"}, {"method": "rVV10", "program": "VASP 6.6.1", "values": {"volume": 16.28, "a": 4.541, "c": 5.471}, "minus_measured": {"volume": 0.13, "a": 0.031, "c": -0.029}, "volume_above_measured_percent": 0.8, "magnetic_order": "none"}, {"method": "vdW-DF-cx", "program": "VASP 6.6.1", "values": {"volume": 15.65, "a": 4.483, "c": 5.393}, "minus_measured": {"volume": -0.5, "a": -0.027, "c": -0.107}, "volume_above_measured_percent": -3.1, "magnetic_order": "none"}, {"method": "vdW-DF2", "program": "VASP 6.6.1", "values": {"volume": 17.0, "a": 4.608, "c": 5.547}, "minus_measured": {"volume": 0.85, "a": 0.098, "c": 0.047}, "volume_above_measured_percent": 5.3, "magnetic_order": "none"}, {"method": "vdW-DF3-opt2", "program": "VASP 6.6.1", "values": {"volume": 15.78, "a": 4.498, "c": 5.404}, "minus_measured": {"volume": -0.37, "a": -0.012, "c": -0.096}, "volume_above_measured_percent": -2.3, "magnetic_order": "none"}], "meta-GGAs": [{"method": "LAK", "program": "VASP 6.6.1", "values": {"volume": 16.84, "a": 4.574, "c": 5.575}, "minus_measured": {"volume": 0.69, "a": 0.064, "c": 0.075}, "volume_above_measured_percent": 4.3, "magnetic_order": "ferromagnetic"}, {"method": "MS2", "program": "VASP 6.6.1", "values": {"volume": 15.85, "a": 4.493, "c": 5.438}, "minus_measured": {"volume": -0.3, "a": -0.017, "c": -0.062}, "volume_above_measured_percent": -1.9, "magnetic_order": "none"}, {"method": "OFR2", "program": "VASP 6.6.1", "values": {"volume": 15.71, "a": 4.48, "c": 5.424}, "minus_measured": {"volume": -0.44, "a": -0.03, "c": -0.076}, "volume_above_measured_percent": -2.7, "magnetic_order": "none"}, {"method": "revTPSS", "program": "VASP 6.6.1", "values": {"volume": 15.69, "a": 4.483, "c": 5.408}, "minus_measured": {"volume": -0.46, "a": -0.027, "c": -0.092}, "volume_above_measured_percent": -2.9, "magnetic_order": "none"}, {"method": "r²SCAN", "program": "our DFT code", "values": {"volume": 16.12, "a": 4.519, "c": 5.467}, "minus_measured": {"volume": -0.03, "a": 0.009, "c": -0.033}, "volume_above_measured_percent": -0.2, "magnetic_order": "ferromagnetic", "vCPU_hours": 2.0, "longest_run": "Our DFT code, r²SCAN single point (24 atoms, 252 k-points, spin-polarised): 66 s on 16 vCPUs (Intel Xeon)"}, {"method": "r²SCAN", "program": "VASP 6.6.1", "values": {"volume": 16.14, "a": 4.519, "c": 5.476}, "minus_measured": {"volume": -0.01, "a": 0.009, "c": -0.024}, "volume_above_measured_percent": -0.1, "magnetic_order": "ferromagnetic"}, {"method": "r²SCAN", "program": "ABINIT 10.8.3", "values": {"volume": 16.2, "a": 4.526, "c": 5.481}, "minus_measured": {"volume": 0.05, "a": 0.016, "c": -0.019}, "volume_above_measured_percent": 0.4, "magnetic_order": "ferromagnetic"}, {"method": "r²SCAN+D3", "program": "our DFT code", "values": {"volume": 15.77, "a": 4.489, "c": 5.42}, "minus_measured": {"volume": -0.38, "a": -0.021, "c": -0.08}, "volume_above_measured_percent": -2.4, "magnetic_order": "ferromagnetic", "vCPU_hours": 2.0, "longest_run": "Our DFT code, r²SCAN+D3 relaxation (12 atoms, 648 k-points, spin-polarised, 4 steps): 1.9 min on 16 vCPUs (AMD EPYC)"}, {"method": "r²SCAN+D4", "program": "our DFT code", "values": {"volume": 15.99, "a": 4.508, "c": 5.45}, "minus_measured": {"volume": -0.16, "a": -0.002, "c": -0.05}, "volume_above_measured_percent": -1.0, "magnetic_order": "ferromagnetic", "vCPU_hours": 2.3, "longest_run": "Our DFT code, r²SCAN+D4 single point (12 atoms, 648 k-points, spin-polarised): 78 s on 16 vCPUs (Intel Xeon)"}, {"method": "r²SCAN+rVV10", "program": "our DFT code", "values": {"volume": 15.96, "a": 4.506, "c": 5.447}, "minus_measured": {"volume": -0.19, "a": -0.004, "c": -0.053}, "volume_above_measured_percent": -1.1, "magnetic_order": "ferromagnetic", "vCPU_hours": 3.2, "longest_run": "Our DFT code, r²SCAN+rVV10 single point (24 atoms, 288 k-points, spin-polarised): 2.5 min on 16 vCPUs (Intel Xeon)"}, {"method": "SCAN", "program": "VASP 6.6.1", "values": {"volume": 15.95, "a": 4.513, "c": 5.425}, "minus_measured": {"volume": -0.2, "a": 0.003, "c": -0.075}, "volume_above_measured_percent": -1.2, "magnetic_order": "antiferromagnetic"}], "hybrid functionals": [{"method": "B3LYP", "program": "our DFT code", "values": {"volume": 16.56, "a": 4.56, "c": 5.518}, "minus_measured": {"volume": 0.41, "a": 0.05, "c": 0.018}, "volume_above_measured_percent": 2.6, "magnetic_order": "ferromagnetic, undecided", "vCPU_hours": 36, "longest_run": "Our DFT code, B3LYP relaxation (12 atoms, 72 k-points, spin-polarised, 5 steps): 36 min on 16 vCPUs (AMD EPYC)"}, {"method": "HSE06", "program": "our DFT code", "values": {"volume": 16.21}, "minus_measured": {"volume": 0.06}, "volume_above_measured_percent": 0.4, "magnetic_order": "ferrimagnetic", "vCPU_hours": 28, "longest_run": "Our DFT code, HSE06 relaxation (12 atoms, 72 k-points, spin-polarised, 4 steps): 49 min on 16 vCPUs (AMD EPYC)", "notes_on_the_results": {"notes": ["Its relaxed structure has space group P-3m1."]}}, {"method": "HSE06+D3", "program": "our DFT code", "values": {"volume": 15.24, "a": 4.434, "c": 5.369}, "minus_measured": {"volume": -0.91, "a": -0.076, "c": -0.131}, "volume_above_measured_percent": -5.6, "magnetic_order": "ferromagnetic, undecided", "vCPU_hours": 20, "longest_run": "Our DFT code, HSE06+D3 relaxation (12 atoms, 72 k-points, spin-polarised, 5 steps): 23 min on 16 vCPUs (AMD EPYC)"}, {"method": "HSEsol", "program": "our DFT code", "values": {"volume": 15.71, "a": 4.479, "c": 5.426}, "minus_measured": {"volume": -0.44, "a": -0.031, "c": -0.074}, "volume_above_measured_percent": -2.7, "magnetic_order": "ferromagnetic, undecided", "vCPU_hours": 20, "longest_run": "Our DFT code, HSEsol relaxation (12 atoms, 72 k-points, spin-polarised, 5 steps): 32 min on 16 vCPUs (AMD EPYC)"}, {"method": "PBE0", "program": "our DFT code", "values": {"volume": 16.18, "a": 4.519, "c": 5.489}, "minus_measured": {"volume": 0.03, "a": 0.009, "c": -0.011}, "volume_above_measured_percent": 0.2, "magnetic_order": "ferrimagnetic", "vCPU_hours": 50, "longest_run": "Our DFT code, PBE0 relaxation (12 atoms, 72 k-points, spin-polarised, 4 steps): 94 min on 16 vCPUs (Intel Xeon)"}, {"method": "r²SCAN0", "program": "our DFT code", "values": {"volume": 16.24}, "minus_measured": {"volume": 0.09}, "volume_above_measured_percent": 0.5, "magnetic_order": "ferrimagnetic", "vCPU_hours": 18, "longest_run": "Our DFT code, r²SCAN0 single point (12 atoms, 72 k-points, spin-polarised): 27 min on 16 vCPUs (AMD EPYC)", "notes_on_the_results": {"notes": ["Its relaxed structure has space group P-3m1."]}}, {"method": "r²SCANh", "program": "our DFT code", "values": {"volume": 16.18}, "minus_measured": {"volume": 0.03}, "volume_above_measured_percent": 0.2, "magnetic_order": "ferrimagnetic", "vCPU_hours": 16, "longest_run": "Our DFT code, r²SCANh single point (12 atoms, 72 k-points, spin-polarised): 15 min on 16 vCPUs (AMD EPYC)", "notes_on_the_results": {"notes": ["Its relaxed structure has space group P-3m1."]}}]}, "without_a_value": [{"methods": ["HSE06 in VASP"], "why": "It gave no result. The electrons did not reach self-consistency."}, {"methods": ["r²SCAN-L in VASP"], "why": "It gave no result. The electrons settled in another state when the bands were calculated."}]}